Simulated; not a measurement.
{"formula": "CdF2", "space_group": "Fm-3m", "property": "permittivity and refractive index", "units": {}, "notes": ["A static permittivity can change greatly with temperature where a phonon is soft.", "An index that is measured with visible or near-infrared light lies above its long-wavelength limit, and the more so the nearer the light is to the gap.", "The starting structure is a measured one from the Crystallography Open Database, with 3 atoms in the primitive cell.", "A method without structure_from relaxed the crystal itself. Its time sums all of its runs on this crystal, with any search of magnetic orders. A method with structure_from starts from that ground state, whose runs its time leaves out, and so does one with relaxed_again_from, which then relaxes the crystal by its own method. Runs on elements and free atoms, which many crystals share, are mostly left out too. Machines differ, so like runs' times can differ severalfold. K-points are counted before symmetry."], "measured": [{"quantity": "static permittivity", "value": 8, "conditions": "give or take 0.8, from 70 to 300 K, by low-frequency impedance measurements, on an undoped crystal", "source": "Ritus et al., arXiv:cond-mat/0110535, 2001"}, {"quantity": "electronic permittivity", "value": 2.4, "conditions": "roughly", "source": "quoted by Cappellini et al., arXiv:1302.2571, 2013"}, {"quantity": "refractive index", "value": 1.573, "conditions": "for light of 632.8 nm, on a single crystal", "source": "quoted by Buchinskaya et al., Crystallography Reports, 2025"}], "calculated": {"the local density approximation": [{"method": "LDA", "program": "our DFT code", "structure_from": "LDA", "calculation": "the dielectric response", "qualified_as": {"refractive index": "of the electrons alone, at long wavelengths; not at the measured wavelength"}, "values": {"static permittivity": 7.93, "electronic permittivity": 2.94, "refractive index": 1.71}, "minus_measured": {"static permittivity": -0.07, "electronic permittivity": 0.54}, "vCPU_hours": 0.0089, "longest_run": "Our DFT code, LDA DFPT Γ-point phonons, permittivity and Born charges with their ground state (3 atoms, 6×6×6 k-mesh, 6×6×6 k-mesh for the field's response in a reduced basis): 8 s on 4 vCPUs (Intel Xeon)"}], "GGAs": [{"method": "BLYP", "program": "our DFT code", "structure_from": "BLYP", "calculation": "the dielectric response", "qualified_as": {"refractive index": "of the electrons alone, at long wavelengths; not at the measured wavelength"}, "values": {"static permittivity": 10.3, "electronic permittivity": 2.84, "refractive index": 1.69}, "minus_measured": {"static permittivity": 2.3, "electronic permittivity": 0.44}, "vCPU_hours": 0.011, "longest_run": "Our DFT code, BLYP DFPT Γ-point phonons, permittivity and Born charges with their ground state (3 atoms, 6×6×6 k-mesh, 6×6×6 k-mesh for the field's response in a reduced basis): 10 s on 4 vCPUs (Intel Xeon)"}, {"method": "PBE", "program": "our DFT code", "structure_from": "PBE", "calculation": "the dielectric response", "qualified_as": {"refractive index": "of the electrons alone, at long wavelengths; not at the measured wavelength"}, "values": {"static permittivity": 9.79, "electronic permittivity": 2.86, "refractive index": 1.69}, "minus_measured": {"static permittivity": 1.79, "electronic permittivity": 0.46}, "vCPU_hours": 0.013, "longest_run": "Our DFT code, PBE DFPT Γ-point phonons, permittivity and Born charges with their ground state (3 atoms, 6×6×6 k-mesh, 6×6×6 k-mesh for the field's response in a reduced basis): 12 s on 4 vCPUs (Intel Xeon)"}, {"method": "PBEsol", "program": "our DFT code", "structure_from": "PBEsol", "calculation": "the dielectric response", "qualified_as": {"refractive index": "of the electrons alone, at long wavelengths; not at the measured wavelength"}, "values": {"static permittivity": 8.75, "electronic permittivity": 2.91, "refractive index": 1.71}, "minus_measured": {"static permittivity": 0.75, "electronic permittivity": 0.51}, "vCPU_hours": 0.01, "longest_run": "Our DFT code, PBEsol DFPT Γ-point phonons, permittivity and Born charges with their ground state (3 atoms, 6×6×6 k-mesh, 6×6×6 k-mesh for the field's response in a reduced basis): 9 s on 4 vCPUs (Intel Xeon)"}, {"method": "PBEsol", "program": "our DFT code", "structure_from": "r²SCAN", "calculation": "the electrons' response", "qualified_as": {"electronic permittivity": "on the structure from r²SCAN", "refractive index": "on the structure from r²SCAN, of the electrons alone, at long wavelengths; not at the measured wavelength"}, "values": {"electronic permittivity": 2.91, "refractive index": 1.71}, "minus_measured": {"electronic permittivity": 0.51}, "vCPU_hours": 0.0078, "longest_run": "Our DFT code, PBEsol DFPT permittivity and Born charges with their ground state (3 atoms, 6×6×6 k-mesh, 6×6×6 k-mesh for the field's response in a reduced basis): 6 s on 4 vCPUs (Intel Xeon)"}, {"method": "revPBE", "program": "our DFT code", "structure_from": "revPBE", "calculation": "the dielectric response", "qualified_as": {"refractive index": "of the electrons alone, at long wavelengths; not at the measured wavelength"}, "values": {"static permittivity": 11.1, "electronic permittivity": 2.82, "refractive index": 1.68}, "minus_measured": {"static permittivity": 3.1, "electronic permittivity": 0.42}, "vCPU_hours": 0.011, "longest_run": "Our DFT code, revPBE DFPT Γ-point phonons, permittivity and Born charges with their ground state (3 atoms, 6×6×6 k-mesh, 6×6×6 k-mesh for the field's response in a reduced basis): 10 s on 4 vCPUs (Intel Xeon)"}, {"method": "RPBE", "program": "our DFT code", "structure_from": "RPBE", "calculation": "the dielectric response", "qualified_as": {"refractive index": "of the electrons alone, at long wavelengths; not at the measured wavelength"}, "values": {"static permittivity": 11.7, "electronic permittivity": 2.81, "refractive index": 1.68}, "minus_measured": {"static permittivity": 3.7, "electronic permittivity": 0.41}, "vCPU_hours": 0.017, "longest_run": "Our DFT code, RPBE DFPT Γ-point phonons, permittivity and Born charges with their ground state (3 atoms, 6×6×6 k-mesh, 6×6×6 k-mesh for the field's response in a reduced basis): 15 s on 4 vCPUs (Intel Xeon)"}], "GGAs with dispersion forces": [{"method": "PBE+D3", "program": "our DFT code", "structure_from": "PBE+D3", "calculation": "the dielectric response", "qualified_as": {"refractive index": "of the electrons alone, at long wavelengths; not at the measured wavelength"}, "values": {"static permittivity": 9.06, "electronic permittivity": 2.85, "refractive index": 1.69}, "minus_measured": {"static permittivity": 1.06, "electronic permittivity": 0.45}, "vCPU_hours": 0.019, "longest_run": "Our DFT code, PBE+D3 DFPT Γ-point phonons, permittivity and Born charges with their ground state (3 atoms, 6×6×6 k-mesh, 6×6×6 k-mesh for the field's response in a reduced basis): 17 s on 4 vCPUs (Intel Xeon)"}, {"method": "revPBE+D3", "program": "our DFT code", "structure_from": "revPBE+D3", "calculation": "the dielectric response", "qualified_as": {"refractive index": "of the electrons alone, at long wavelengths; not at the measured wavelength"}, "values": {"static permittivity": 9.41, "electronic permittivity": 2.81, "refractive index": 1.68}, "minus_measured": {"static permittivity": 1.41, "electronic permittivity": 0.41}, "vCPU_hours": 0.014, "longest_run": "Our DFT code, revPBE+D3 DFPT Γ-point phonons, permittivity and Born charges with their ground state (3 atoms, 6×6×6 k-mesh, 6×6×6 k-mesh for the field's response in a reduced basis): 13 s on 4 vCPUs (Intel Xeon)"}], "meta-GGAs": [{"method": "r²SCAN", "program": "our DFT code", "structure_from": "r²SCAN", "calculation": "the dielectric response", "qualified_as": {"refractive index": "of the electrons alone, at long wavelengths; not at the measured wavelength"}, "values": {"static permittivity": 7.89, "electronic permittivity": 2.65, "refractive index": 1.63}, "minus_measured": {"static permittivity": -0.11, "electronic permittivity": 0.25}, "vCPU_hours": 0.032, "longest_run": "Our DFT code, r²SCAN DFPT Γ-point phonons, permittivity and Born charges with their ground state (3 atoms, 6×6×6 k-mesh, 6×6×6 k-mesh for the field's response in a reduced basis, 10×10×10 k-mesh for the sum of the electric susceptibility): 29 s on 4 vCPUs (Intel Xeon)"}, {"method": "r²SCAN", "program": "VASP 6.6.1", "structure_from": "r²SCAN", "calculation": "the dielectric response", "qualified_as": {"refractive index": "of the electrons alone, at long wavelengths; not at the measured wavelength"}, "notes": ["VASP calculated the response to a field from finite fields, and the vibrations at Γ from displacements in r²SCAN, for the crystal as our DFT code relaxed it."], "values": {"static permittivity": 7.89, "electronic permittivity": 2.65, "refractive index": 1.63}, "minus_measured": {"static permittivity": -0.11, "electronic permittivity": 0.25}}, {"method": "r²SCAN", "program": "our DFT code", "structure_from": "r²SCAN+rVV10", "calculation": "the dielectric response", "qualified_as": {"refractive index": "of the electrons alone, at long wavelengths; not at the measured wavelength"}, "values": {"electronic permittivity": 2.65, "refractive index": 1.63}, "minus_measured": {"electronic permittivity": 0.25}, "vCPU_hours": 0.028, "longest_run": "Our DFT code, r²SCAN+rVV10 finite-difference Γ-point phonons with their ground state (3 atoms, 6×6×6 k-mesh): 13 s on 4 vCPUs (Intel Xeon)", "time_is_shared_with": ["r²SCAN+rVV10"]}, {"method": "r²SCAN", "program": "our DFT code", "structure_from": "r²SCAN+D4", "calculation": "the dielectric response", "qualified_as": {"refractive index": "of the electrons alone, at long wavelengths; not at the measured wavelength"}, "values": {"electronic permittivity": 2.65, "refractive index": 1.63}, "minus_measured": {"electronic permittivity": 0.25}, "vCPU_hours": 0.033, "longest_run": "Our DFT code, r²SCAN+D4 finite-difference Γ-point phonons with their ground state (3 atoms, 6×6×6 k-mesh): 18 s on 4 vCPUs (Intel Xeon)", "time_is_shared_with": ["r²SCAN+D4"]}, {"method": "r²SCAN with independent particles and r²SCAN's gap", "program": "our DFT code", "structure_from": "r²SCAN", "calculation": "an absorption spectrum", "values": {"electronic permittivity": 2.69}, "minus_measured": {"electronic permittivity": 0.29}, "vCPU_hours": 0.0067, "longest_run": "Our DFT code, r²SCAN single point with independent-particle optics (3 atoms, 432 k-points, 10 empty bands): 4 s on 4 vCPUs (Intel Xeon)", "time_is_shared_with": ["r²SCAN with independent particles and r²SCAN's gap, at 589 nm", "r²SCAN with independent particles and r²SCAN's gap, at long wavelengths"]}, {"method": "r²SCAN with independent particles and r²SCAN's gap, at 589 nm", "program": "our DFT code", "structure_from": "r²SCAN", "calculation": "an absorption spectrum", "qualified_as": {"refractive index": "not at the measured wavelength"}, "values": {"refractive index": 1.66}, "vCPU_hours": 0.0067, "longest_run": "Our DFT code, r²SCAN single point with independent-particle optics (3 atoms, 432 k-points, 10 empty bands): 4 s on 4 vCPUs (Intel Xeon)", "time_is_shared_with": ["r²SCAN with independent particles and r²SCAN's gap", "r²SCAN with independent particles and r²SCAN's gap, at long wavelengths"]}, {"method": "r²SCAN with independent particles and r²SCAN's gap, at long wavelengths", "program": "our DFT code", "structure_from": "r²SCAN", "calculation": "an absorption spectrum", "qualified_as": {"refractive index": "not at the measured wavelength"}, "values": {"refractive index": 1.64}, "vCPU_hours": 0.0067, "longest_run": "Our DFT code, r²SCAN single point with independent-particle optics (3 atoms, 432 k-points, 10 empty bands): 4 s on 4 vCPUs (Intel Xeon)", "time_is_shared_with": ["r²SCAN with independent particles and r²SCAN's gap", "r²SCAN with independent particles and r²SCAN's gap, at 589 nm"]}, {"method": "r²SCAN with spin–orbit coupling, by independent particles and with the shift to HSE06's gap", "program": "our DFT code", "structure_from": "r²SCAN", "calculation": "an absorption spectrum with spin–orbit coupling", "values": {"electronic permittivity": 2.52}, "minus_measured": {"electronic permittivity": 0.12}, "vCPU_hours": 0.5, "longest_run": "Our DFT code, r²SCAN+SOC single point with independent-particle optics (3 atoms, 7×7×7 k-mesh, 42×42×42 k-mesh for the optics, 20 empty bands): 87 s on 16 vCPUs (AMD EPYC)", "time_is_shared_with": ["r²SCAN with spin–orbit coupling, by independent particles and with the shift to HSE06's gap, at 589 nm", "r²SCAN with spin–orbit coupling, by independent particles and with the shift to HSE06's gap, at long wavelengths"]}, {"method": "r²SCAN with spin–orbit coupling, by independent particles and with the shift to HSE06's gap, at 589 nm", "program": "our DFT code", "structure_from": "r²SCAN", "calculation": "an absorption spectrum with spin–orbit coupling", "qualified_as": {"refractive index": "not at the measured wavelength"}, "values": {"refractive index": 1.6}, "vCPU_hours": 0.5, "longest_run": "Our DFT code, r²SCAN+SOC single point with independent-particle optics (3 atoms, 7×7×7 k-mesh, 42×42×42 k-mesh for the optics, 20 empty bands): 87 s on 16 vCPUs (AMD EPYC)", "time_is_shared_with": ["r²SCAN with spin–orbit coupling, by independent particles and with the shift to HSE06's gap", "r²SCAN with spin–orbit coupling, by independent particles and with the shift to HSE06's gap, at long wavelengths"]}, {"method": "r²SCAN with spin–orbit coupling, by independent particles and with the shift to HSE06's gap, at long wavelengths", "program": "our DFT code", "structure_from": "r²SCAN", "calculation": "an absorption spectrum with spin–orbit coupling", "qualified_as": {"refractive index": "not at the measured wavelength"}, "values": {"refractive index": 1.59}, "vCPU_hours": 0.5, "longest_run": "Our DFT code, r²SCAN+SOC single point with independent-particle optics (3 atoms, 7×7×7 k-mesh, 42×42×42 k-mesh for the optics, 20 empty bands): 87 s on 16 vCPUs (AMD EPYC)", "time_is_shared_with": ["r²SCAN with spin–orbit coupling, by independent particles and with the shift to HSE06's gap", "r²SCAN with spin–orbit coupling, by independent particles and with the shift to HSE06's gap, at 589 nm"]}, {"method": "r²SCAN+D3", "program": "our DFT code", "structure_from": "r²SCAN+D3", "calculation": "the dielectric response", "qualified_as": {"refractive index": "of the electrons alone, at long wavelengths; not at the measured wavelength"}, "values": {"static permittivity": 7.67, "electronic permittivity": 2.65, "refractive index": 1.63}, "minus_measured": {"static permittivity": -0.33, "electronic permittivity": 0.25}, "vCPU_hours": 0.063, "longest_run": "Our DFT code, r²SCAN+D3 DFPT Γ-point phonons, permittivity and Born charges with their ground state (3 atoms, 6×6×6 k-mesh, 6×6×6 k-mesh for the field's response in a reduced basis): 57 s on 4 vCPUs (Intel Xeon)"}, {"method": "r²SCAN+D4", "program": "our DFT code", "structure_from": "r²SCAN+D4", "calculation": "the dielectric response", "values": {"static permittivity": 7.73}, "minus_measured": {"static permittivity": -0.27}, "vCPU_hours": 0.033, "longest_run": "Our DFT code, r²SCAN+D4 finite-difference Γ-point phonons with their ground state (3 atoms, 6×6×6 k-mesh): 18 s on 4 vCPUs (Intel Xeon)", "time_is_shared_with": ["r²SCAN"]}, {"method": "r²SCAN+rVV10", "program": "our DFT code", "structure_from": "r²SCAN+rVV10", "calculation": "the dielectric response", "values": {"static permittivity": 7.54}, "minus_measured": {"static permittivity": -0.46}, "vCPU_hours": 0.028, "longest_run": "Our DFT code, r²SCAN+rVV10 finite-difference Γ-point phonons with their ground state (3 atoms, 6×6×6 k-mesh): 13 s on 4 vCPUs (Intel Xeon)", "time_is_shared_with": ["r²SCAN"]}], "hybrid functionals": [{"method": "B3LYP", "program": "our DFT code", "structure_from": "B3LYP", "calculation": "the dielectric response", "qualified_as": {"refractive index": "of the electrons alone, at long wavelengths; not at the measured wavelength"}, "values": {"static permittivity": 9.22, "electronic permittivity": 2.53, "refractive index": 1.59}, "minus_measured": {"static permittivity": 1.22, "electronic permittivity": 0.13}, "vCPU_hours": 0.16, "longest_run": "Our DFT code, B3LYP DFPT Γ-point phonons with their ground state (3 atoms, 6×6×6 k-mesh): 28 s on 16 vCPUs (Intel Xeon)"}, {"method": "HSE06", "program": "our DFT code", "structure_from": "HSE06", "calculation": "the dielectric response", "qualified_as": {"refractive index": "of the electrons alone, at long wavelengths; not at the measured wavelength"}, "values": {"static permittivity": 8.96, "electronic permittivity": 2.51, "refractive index": 1.58}, "minus_measured": {"static permittivity": 0.96, "electronic permittivity": 0.11}, "vCPU_hours": 0.99, "longest_run": "Our DFT code, HSE06 DFPT permittivity and Born charges with their ground state (3 atoms, 4×4×4 k-mesh, 4×4×4 k-mesh for the field's response in a reduced basis, 4×4×4 k-mesh for the exact exchange in that response): 2.8 min on 16 vCPUs (Intel Xeon)"}, {"method": "HSE06", "program": "our DFT code", "structure_from": "r²SCAN", "calculation": "the electrons' response", "qualified_as": {"electronic permittivity": "on the structure from r²SCAN", "refractive index": "on the structure from r²SCAN, of the electrons alone, at long wavelengths; not at the measured wavelength"}, "values": {"electronic permittivity": 2.51, "refractive index": 1.59}, "minus_measured": {"electronic permittivity": 0.11}, "vCPU_hours": 0.16, "longest_run": "Our DFT code, HSE06 DFPT permittivity and Born charges with their ground state (3 atoms, 4×4×4 k-mesh, 4×4×4 k-mesh for the field's response in a reduced basis, 4×4×4 k-mesh for the exact exchange in that response): 29 s on 16 vCPUs (Intel Xeon)"}, {"method": "HSE06+D3", "program": "our DFT code", "structure_from": "HSE06+D3", "calculation": "the dielectric response", "qualified_as": {"refractive index": "of the electrons alone, at long wavelengths; not at the measured wavelength"}, "values": {"static permittivity": 8.22, "electronic permittivity": 2.51, "refractive index": 1.59}, "minus_measured": {"static permittivity": 0.22, "electronic permittivity": 0.11}, "vCPU_hours": 0.72, "longest_run": "Our DFT code, HSE06+D3 DFPT Γ-point phonons with their ground state (3 atoms, 6×6×6 k-mesh): 2.1 min on 16 vCPUs (Intel Xeon)"}, {"method": "HSEsol", "program": "our DFT code", "structure_from": "HSEsol", "calculation": "the dielectric response", "qualified_as": {"refractive index": "of the electrons alone, at long wavelengths; not at the measured wavelength"}, "values": {"static permittivity": 8.13, "electronic permittivity": 2.56, "refractive index": 1.6}, "minus_measured": {"static permittivity": 0.13, "electronic permittivity": 0.16}, "vCPU_hours": 0.44, "longest_run": "Our DFT code, HSEsol DFPT permittivity and Born charges with their ground state (3 atoms, 4×4×4 k-mesh, 4×4×4 k-mesh for the field's response in a reduced basis, 4×4×4 k-mesh for the exact exchange in that response): 53 s on 16 vCPUs (Intel Xeon)"}, {"method": "PBE0", "program": "our DFT code", "structure_from": "PBE0", "calculation": "the dielectric response", "qualified_as": {"refractive index": "of the electrons alone, at long wavelengths; not at the measured wavelength"}, "values": {"static permittivity": 8.79, "electronic permittivity": 2.5, "refractive index": 1.58}, "minus_measured": {"static permittivity": 0.79, "electronic permittivity": 0.1}, "vCPU_hours": 0.6, "longest_run": "Our DFT code, PBE0 DFPT Γ-point phonons with their ground state (3 atoms, 6×6×6 k-mesh): 2.1 min on 16 vCPUs (Intel Xeon)"}, {"method": "r²SCAN with independent particles and HSE06's gap", "program": "our DFT code", "structure_from": "r²SCAN", "calculation": "an absorption spectrum", "values": {"electronic permittivity": 2.52}, "minus_measured": {"electronic permittivity": 0.12}, "vCPU_hours": 0.029, "longest_run": "Our DFT code, r²SCAN single point with independent-particle optics (3 atoms, 432 k-points, 10 empty bands): 12 s on 4 vCPUs (Intel Xeon)", "time_is_shared_with": ["r²SCAN with independent particles and HSE06's gap, at 589 nm", "r²SCAN with independent particles and HSE06's gap, at long wavelengths"]}, {"method": "r²SCAN with independent particles and HSE06's gap, at 589 nm", "program": "our DFT code", "structure_from": "r²SCAN", "calculation": "an absorption spectrum", "qualified_as": {"refractive index": "not at the measured wavelength"}, "values": {"refractive index": 1.6}, "vCPU_hours": 0.029, "longest_run": "Our DFT code, r²SCAN single point with independent-particle optics (3 atoms, 432 k-points, 10 empty bands): 12 s on 4 vCPUs (Intel Xeon)", "time_is_shared_with": ["r²SCAN with independent particles and HSE06's gap", "r²SCAN with independent particles and HSE06's gap, at long wavelengths"]}, {"method": "r²SCAN with independent particles and HSE06's gap, at long wavelengths", "program": "our DFT code", "structure_from": "r²SCAN", "calculation": "an absorption spectrum", "qualified_as": {"refractive index": "not at the measured wavelength"}, "values": {"refractive index": 1.59}, "vCPU_hours": 0.029, "longest_run": "Our DFT code, r²SCAN single point with independent-particle optics (3 atoms, 432 k-points, 10 empty bands): 12 s on 4 vCPUs (Intel Xeon)", "time_is_shared_with": ["r²SCAN with independent particles and HSE06's gap", "r²SCAN with independent particles and HSE06's gap, at 589 nm"]}, {"method": "r²SCAN0", "program": "our DFT code", "structure_from": "r²SCAN0", "calculation": "the dielectric response", "qualified_as": {"refractive index": "of the electrons alone, at long wavelengths; not at the measured wavelength"}, "values": {"static permittivity": 7.61, "electronic permittivity": 2.43, "refractive index": 1.56}, "minus_measured": {"static permittivity": -0.39, "electronic permittivity": 0.03}, "vCPU_hours": 0.15, "longest_run": "Our DFT code, r²SCAN0 DFPT Γ-point phonons with their ground state (3 atoms, 6×6×6 k-mesh): 22 s on 16 vCPUs (Intel Xeon)"}, {"method": "r²SCANh", "program": "our DFT code", "structure_from": "r²SCANh", "calculation": "the dielectric response", "qualified_as": {"refractive index": "of the electrons alone, at long wavelengths; not at the measured wavelength"}, "values": {"static permittivity": 7.77, "electronic permittivity": 2.54, "refractive index": 1.59}, "minus_measured": {"static permittivity": -0.23, "electronic permittivity": 0.14}, "vCPU_hours": 0.27, "longest_run": "Our DFT code, r²SCANh DFPT Γ-point phonons with their ground state (3 atoms, 6×6×6 k-mesh): 47 s on 16 vCPUs (Intel Xeon)"}], "GW and the Bethe–Salpeter equation": [{"method": "r²SCAN with independent particles and G₀W₀'s gap", "program": "our DFT code", "structure_from": "r²SCAN", "calculation": "an absorption spectrum", "values": {"electronic permittivity": 2.4}, "minus_measured": {"electronic permittivity": 0.0}, "vCPU_hours": 0.55, "longest_run": "Our DFT code, G₀W₀@r²SCAN quasiparticle energies with their ground state (3 atoms, 2×2×2 k-mesh, 1,322 bands, 600 eV screening cutoff): 6.9 min on 4 vCPUs (Intel Xeon)", "time_is_shared_with": ["r²SCAN with independent particles and G₀W₀'s gap, at 589 nm", "r²SCAN with independent particles and G₀W₀'s gap, at long wavelengths"]}, {"method": "r²SCAN with independent particles and G₀W₀'s gap, at 589 nm", "program": "our DFT code", "structure_from": "r²SCAN", "calculation": "an absorption spectrum", "qualified_as": {"refractive index": "not at the measured wavelength"}, "notes": ["A shift to G₀W₀'s gap, with no excitons to draw the absorption back down, tends to make the index and its dispersion too low, most where the gap is wide."], "values": {"refractive index": 1.56}, "vCPU_hours": 0.55, "longest_run": "Our DFT code, G₀W₀@r²SCAN quasiparticle energies with their ground state (3 atoms, 2×2×2 k-mesh, 1,322 bands, 600 eV screening cutoff): 6.9 min on 4 vCPUs (Intel Xeon)", "time_is_shared_with": ["r²SCAN with independent particles and G₀W₀'s gap", "r²SCAN with independent particles and G₀W₀'s gap, at long wavelengths"]}, {"method": "r²SCAN with independent particles and G₀W₀'s gap, at long wavelengths", "program": "our DFT code", "structure_from": "r²SCAN", "calculation": "an absorption spectrum", "qualified_as": {"refractive index": "not at the measured wavelength"}, "notes": ["A shift to G₀W₀'s gap, with no excitons to draw the absorption back down, tends to make the index and its dispersion too low, most where the gap is wide."], "values": {"refractive index": 1.55}, "vCPU_hours": 0.55, "longest_run": "Our DFT code, G₀W₀@r²SCAN quasiparticle energies with their ground state (3 atoms, 2×2×2 k-mesh, 1,322 bands, 600 eV screening cutoff): 6.9 min on 4 vCPUs (Intel Xeon)", "time_is_shared_with": ["r²SCAN with independent particles and G₀W₀'s gap", "r²SCAN with independent particles and G₀W₀'s gap, at 589 nm"]}]}}